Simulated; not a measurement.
{"formula": "TmPt3", "space_group": "Pm-3m", "property": "formation and cohesive energy", "units": {"formation energy": "eV per atom", "cohesive energy": "eV per atom"}, "notes": ["A measured enthalpy of formation is usually for about 298 K, and from the elements in their standard states. It includes zero-point motion and the heat that the compound and its elements take up from 0 K, which a calculated formation energy leaves out.", "The measured volume is a single paper's, mostly at room temperature, and other papers' can differ from it by 1 or 2%.", "The starting structure is a measured one from the Crystallography Open Database, with 4 atoms in the primitive cell.", "Our PAW files hold the 4f electrons of Tm in the core, as those of a trivalent ion, so its 4f moments and levels are left out unless a method treats that shell by name.", "Each ground state has the lowest of a few collinear magnetic orders, which needn't be the real crystal's.", "A method without structure_from relaxed the crystal itself. Its time sums all of its runs on this crystal, with any search of magnetic orders. A method with structure_from starts from that ground state, whose runs its time leaves out, and so does one with relaxed_again_from, which then relaxes the crystal by its own method. Runs on elements and free atoms, which many crystals share, are mostly left out too. Machines differ, so like runs' times can differ severalfold. K-points are counted before symmetry."], "measured": [{"quantity": "enthalpy of formation", "value": -0.944, "conditions": "give or take 0.022, by direct synthesis calorimetry, taken here to be of the form with space group Pm-3m", "source": "Guo and Kleppa, Journal of Alloys and Compounds, 1997"}, {"quantity": "cohesive energy", "value": 5.94, "conditions": "as an enthalpy, which we made from the first enthalpy of formation above and the elements' measured enthalpies of atomisation at 298 K", "source": "for the elements, Li, A Compendium of Geochemistry, 2000, Table I-2, mostly from the NBS tables of 1982", "remark": "Vibrations, and the free atoms' spin–orbit coupling, usually put such a value below the cohesive energy that is calculated without them, most of all with light or with heavy elements."}], "calculated": {"learned potentials": [{"method": "MACE-MPA-0 (a learned potential that was trained on PBE), at its own relaxed structure and not DFT's", "program": "UPET 0.3.1; MACE 0.3.16; ASE 3.30", "values": {"formation energy": -1.082}, "minus_measured": {"formation energy": -0.138}, "vCPU_hours": 0.13, "longest_run": "The learned potentials MACE-MPA-0, PET-MAD, PET-OMat and PET-OMATPES, relaxation in each (1 atom): 28 s on 4 vCPUs (AMD EPYC)", "time_is_shared_with": ["PET-OMat"]}, {"method": "PET-OMat (a learned potential that was trained on PBE), at its own relaxed structure and not DFT's", "program": "UPET 0.3.1; MACE 0.3.16; ASE 3.30", "values": {"formation energy": -1.075}, "minus_measured": {"formation energy": -0.131}, "vCPU_hours": 0.13, "longest_run": "The learned potentials MACE-MPA-0, PET-MAD, PET-OMat and PET-OMATPES, relaxation in each (1 atom): 28 s on 4 vCPUs (AMD EPYC)", "time_is_shared_with": ["MACE-MPA-0"]}], "the local density approximation": [{"method": "LDA", "program": "our DFT code", "notes": ["Its PAW files were made for PBE, and in tests two programs' LDA formation energies typically differed by 0.01 eV per atom, and by 0.02 in oxides."], "values": {"formation energy": -1.126}, "minus_measured": {"formation energy": -0.182}, "volume_above_measured_percent": -3.3, "magnetic_order": "none", "vCPU_hours": 0.049, "longest_run": "Our DFT code, LDA relaxation (4 atoms, 3,456 k-points, 4 steps): 17 s on 4 vCPUs (AMD EPYC)"}], "GGAs": [{"method": "AM05", "program": "VASP 6.6.1", "values": {"formation energy": -1.065}, "minus_measured": {"formation energy": -0.121}, "volume_above_measured_percent": -1.3, "magnetic_order": "none"}, {"method": "BLYP", "program": "our DFT code", "values": {"formation energy": -1.121}, "minus_measured": {"formation energy": -0.177}, "volume_above_measured_percent": 10.0, "magnetic_order": "none", "vCPU_hours": 0.1, "longest_run": "Our DFT code, BLYP relaxation (4 atoms, 9×9×9 k-mesh, 8 steps): 17 s on 4 vCPUs (AMD EPYC)"}, {"method": "PBE", "program": "VASP 6.6.1", "values": {"formation energy": -1.064}, "minus_measured": {"formation energy": -0.12}, "volume_above_measured_percent": 3.7, "magnetic_order": "none"}, {"method": "PBE", "program": "our DFT code", "values": {"formation energy": -1.063}, "minus_measured": {"formation energy": -0.119}, "volume_above_measured_percent": 3.7, "magnetic_order": "none", "vCPU_hours": 0.032, "longest_run": "Our DFT code, PBE relaxation (4 atoms, 3,456 k-points, 4 steps): 14 s on 4 vCPUs (AMD EPYC)"}, {"method": "PBEsol", "program": "our DFT code", "values": {"formation energy": -1.085}, "minus_measured": {"formation energy": -0.141}, "volume_above_measured_percent": -0.9, "magnetic_order": "none", "vCPU_hours": 0.039, "longest_run": "Our DFT code, PBEsol relaxation (4 atoms, 9×9×9 k-mesh, 8 steps): 16 s on 4 vCPUs (AMD EPYC)"}, {"method": "PBEsol", "program": "VASP 6.6.1", "values": {"formation energy": -1.085}, "minus_measured": {"formation energy": -0.141}, "volume_above_measured_percent": -0.8, "magnetic_order": "none"}, {"method": "revPBE", "program": "our DFT code", "values": {"formation energy": -1.047}, "minus_measured": {"formation energy": -0.103}, "volume_above_measured_percent": 5.3, "magnetic_order": "none", "vCPU_hours": 0.053, "longest_run": "Our DFT code, revPBE relaxation (4 atoms, 3,456 k-points, 4 steps): 18 s on 4 vCPUs (AMD EPYC)"}, {"method": "RPBE", "program": "our DFT code", "values": {"formation energy": -1.04}, "minus_measured": {"formation energy": -0.096}, "volume_above_measured_percent": 6.0, "magnetic_order": "none", "vCPU_hours": 0.037, "longest_run": "Our DFT code, RPBE relaxation (4 atoms, 9×9×9 k-mesh, 8 steps): 16 s on 4 vCPUs (AMD EPYC)"}], "GGAs with dispersion forces": [{"method": "BEEF-vdW", "program": "VASP 6.6.1", "notes": ["Its formation energy is from hcp Tm (space group P6_3/mmc) and fcc Pt (space group Fm-3m, ferromagnetic in BEEF-vdW, unlike the real metal)."], "values": {"formation energy": -1.071}, "minus_measured": {"formation energy": -0.127}, "volume_above_measured_percent": 5.8, "magnetic_order": "none"}, {"method": "optB86b-vdW", "program": "VASP 6.6.1", "values": {"formation energy": -1.103}, "minus_measured": {"formation energy": -0.159}, "volume_above_measured_percent": 1.6, "magnetic_order": "none"}, {"method": "optB88-vdW", "program": "VASP 6.6.1", "values": {"formation energy": -1.126}, "minus_measured": {"formation energy": -0.182}, "volume_above_measured_percent": 3.9, "magnetic_order": "none"}, {"method": "PBE+D3", "program": "our DFT code", "values": {"formation energy": -1.083}, "minus_measured": {"formation energy": -0.139}, "volume_above_measured_percent": 0.1, "magnetic_order": "none", "vCPU_hours": 0.036, "longest_run": "Our DFT code, PBE+D3 relaxation (4 atoms, 3,456 k-points, 4 steps): 14 s on 4 vCPUs (AMD EPYC)"}, {"method": "rev-vdW-DF2", "program": "VASP 6.6.1", "values": {"formation energy": -1.104}, "minus_measured": {"formation energy": -0.16}, "volume_above_measured_percent": 1.8, "magnetic_order": "none"}, {"method": "revPBE+D3", "program": "our DFT code", "values": {"formation energy": -1.071}, "minus_measured": {"formation energy": -0.127}, "volume_above_measured_percent": -1.5, "magnetic_order": "none", "vCPU_hours": 0.042, "longest_run": "Our DFT code, revPBE+D3 relaxation (4 atoms, 9×9×9 k-mesh, 7 steps): 16 s on 4 vCPUs (AMD EPYC)"}, {"method": "rVV10", "program": "VASP 6.6.1", "values": {"formation energy": -1.064}, "minus_measured": {"formation energy": -0.12}, "volume_above_measured_percent": 7.2, "magnetic_order": "none"}, {"method": "vdW-DF-cx", "program": "VASP 6.6.1", "values": {"formation energy": -1.1}, "minus_measured": {"formation energy": -0.156}, "volume_above_measured_percent": 0.0, "magnetic_order": "none"}, {"method": "vdW-DF2", "program": "VASP 6.6.1", "values": {"formation energy": -1.113}, "minus_measured": {"formation energy": -0.169}, "volume_above_measured_percent": 14.7, "magnetic_order": "none"}, {"method": "vdW-DF3-opt2", "program": "VASP 6.6.1", "values": {"formation energy": -1.108}, "minus_measured": {"formation energy": -0.164}, "volume_above_measured_percent": 1.4, "magnetic_order": "none"}, {"method": "BEEF-vdW, with its ensemble's spread", "program": "VASP 6.6.1", "relaxed_again_from": "r²SCAN", "uncertainty_of_the_calculation": {"formation energy": 0.09}, "values": {"formation energy": -1.071}, "minus_measured": {"formation energy": -0.127}}], "meta-GGAs": [{"method": "LAK", "program": "VASP 6.6.1", "values": {"formation energy": -1.093}, "minus_measured": {"formation energy": -0.149}, "volume_above_measured_percent": 6.0, "magnetic_order": "none", "notes_on_the_results": {"notes": ["Its formation energy is from hcp Tm (space group P6_3/mmc, with weak ferromagnetic 5d moments in LAK) and fcc Pt (space group Fm-3m, ferromagnetic in LAK, unlike the real metal)."]}}, {"method": "MS2", "program": "VASP 6.6.1", "values": {"formation energy": -1.068}, "minus_measured": {"formation energy": -0.124}, "volume_above_measured_percent": -1.4, "magnetic_order": "none"}, {"method": "OFR2", "program": "VASP 6.6.1", "notes": ["In our tests this functional took one or more elements, which it isn't run on, to energies that seem too low by over 0.1 eV per atom. A compound could do the same."], "values": {"formation energy": -1.123}, "minus_measured": {"formation energy": -0.179}, "volume_above_measured_percent": -0.3, "magnetic_order": "none"}, {"method": "revTPSS", "program": "VASP 6.6.1", "notes": ["In our tests this functional took one or more elements, which it isn't run on, to energies that seem too low by over 0.1 eV per atom. A compound could do the same."], "values": {"formation energy": -1.055}, "minus_measured": {"formation energy": -0.111}, "volume_above_measured_percent": -0.6, "magnetic_order": "none"}, {"method": "r²SCAN+D3", "program": "our DFT code", "values": {"formation energy": -1.179}, "minus_measured": {"formation energy": -0.235}, "volume_above_measured_percent": -0.4, "magnetic_order": "none", "vCPU_hours": 0.037, "longest_run": "Our DFT code, r²SCAN+D3 relaxation (4 atoms, 3,456 k-points, 5 steps): 8 s on 4 vCPUs (AMD EPYC)"}, {"method": "r²SCAN+D4", "program": "our DFT code", "values": {"formation energy": -1.17}, "minus_measured": {"formation energy": -0.226}, "volume_above_measured_percent": 0.3, "magnetic_order": "none", "vCPU_hours": 0.038, "longest_run": "Our DFT code, r²SCAN+D4 relaxation (4 atoms, 3,456 k-points, 5 steps): 8 s on 4 vCPUs (AMD EPYC)"}, {"method": "SCAN", "program": "VASP 6.6.1", "values": {"formation energy": -1.227}, "minus_measured": {"formation energy": -0.283}, "volume_above_measured_percent": -1.6, "magnetic_order": "none", "notes_on_the_results": {"notes": ["Its formation energy is from hcp Tm (space group P6_3/mmc, with weak ferromagnetic 5d moments in SCAN) and fcc Pt (space group Fm-3m, ferromagnetic in SCAN, unlike the real metal)."]}}], "hybrid functionals": [{"method": "B3LYP", "program": "our DFT code", "values": {"formation energy": -1.254}, "minus_measured": {"formation energy": -0.31}, "volume_above_measured_percent": 6.5, "magnetic_order": "none", "vCPU_hours": 3.3, "longest_run": "Our DFT code, B3LYP single point (4 atoms, 500 k-points, spin-polarised): 4.4 min on 16 vCPUs (Intel Xeon)", "notes_on_the_results": {"notes": ["Its formation energy is from hcp Tm (space group P6_3/mmc, with weak ferrimagnetic 5d moments in B3LYP) and fcc Pt (space group Fm-3m, ferromagnetic in the lowest state that our search found in B3LYP, unlike the real metal)."]}}, {"method": "HSE06", "program": "our DFT code", "values": {"formation energy": -1.191}, "minus_measured": {"formation energy": -0.247}, "volume_above_measured_percent": 0.7, "magnetic_order": "ferromagnetic, too faint to trust", "vCPU_hours": 2.7, "longest_run": "Our DFT code, HSE06 relaxation (4 atoms, 500 k-points, spin-polarised, 4 steps): 4.7 min on 16 vCPUs (Intel Xeon)", "notes_on_the_results": {"notes": ["Its formation energy is from hcp Tm (space group P6_3/mmc, with weak ferromagnetic 5d moments in HSE06) and fcc Pt (space group Fm-3m, ferromagnetic in the lowest state that our search found in HSE06, unlike the real metal; the moments lower it by about 40 meV per atom)."]}}, {"method": "HSEsol", "program": "our DFT code", "values": {"formation energy": -1.223}, "minus_measured": {"formation energy": -0.279}, "volume_above_measured_percent": -2.1, "magnetic_order": "ferromagnetic, too faint to trust", "vCPU_hours": 3.3, "longest_run": "Our DFT code, HSEsol relaxation (4 atoms, 500 k-points, spin-polarised, 5 steps): 4.9 min on 16 vCPUs (Intel Xeon)", "notes_on_the_results": {"notes": ["Its formation energy is from hcp Tm (space group P6_3/mmc, with weak ferromagnetic 5d moments in HSEsol) and fcc Pt (space group Fm-3m, ferromagnetic in the lowest state that our search found in HSEsol, unlike the real metal)."]}}, {"method": "PBE0", "program": "our DFT code", "values": {"formation energy": -1.205}, "minus_measured": {"formation energy": -0.261}, "volume_above_measured_percent": 0.7, "magnetic_order": "none, undecided", "vCPU_hours": 25, "longest_run": "Our DFT code, PBE0 single point (4 atoms, 1,372 k-points, spin-polarised): 21 min on 16 vCPUs (Intel Xeon)", "notes_on_the_results": {"notes": ["Its formation energy is from hcp Tm (space group P6_3/mmc, with weak ferromagnetic 5d moments in PBE0) and fcc Pt (space group Fm-3m, ferromagnetic in the lowest state that our search found in PBE0, unlike the real metal)."]}}, {"method": "r²SCANh", "program": "our DFT code", "values": {"formation energy": -1.218}, "minus_measured": {"formation energy": -0.274}, "volume_above_measured_percent": 0.2, "magnetic_order": "ferromagnetic, too faint to trust", "vCPU_hours": 3.8, "longest_run": "Our DFT code, r²SCANh relaxation (4 atoms, 500 k-points, spin-polarised, 6 steps): 8.4 min on 16 vCPUs (AMD EPYC)", "notes_on_the_results": {"notes": ["Its formation energy is from hcp Tm (space group P6_3/mmc, with weak ferromagnetic 5d moments in r²SCANh) and fcc Pt (space group Fm-3m, ferromagnetic in the lowest state that our search found in r²SCANh, unlike the real metal)."]}}, {"method": "HSE06, corrected for spin–orbit coupling", "program": "our DFT code", "structure_from": "HSE06", "spin_orbit_shift_from": {"formation energy": "r²SCAN+SOC in VASP"}, "values": {"formation energy": -1.154}, "minus_measured": {"formation energy": -0.21}, "notes_on_the_results": {"notes": ["Its formation energy is from hcp Tm (space group P6_3/mmc, with weak ferromagnetic 5d moments in HSE06) and fcc Pt (space group Fm-3m, ferromagnetic in the lowest state that our search found in HSE06, unlike the real metal; the moments lower it by about 40 meV per atom)."]}}], "the RPA": [{"method": "RPA", "program": "VASP 6.6.1", "structure_from": "r²SCAN", "uncertainty_of_the_calculation": {"formation energy": 0.05}, "notes": ["The RPA's orbitals, r²SCAN's and not PBEsol's, were chosen here partly because they matched measured energies and volumes slightly better, in tests that may have included this crystal."], "values": {"formation energy": -1.1}, "minus_measured": {"formation energy": -0.16}}]}, "without_a_value": [{"methods": ["HSE06 in VASP"], "why": "Our set-up doesn't run it."}, {"methods": ["r²SCAN in ABINIT"], "why": "Our set-up doesn't run it."}, {"methods": ["r²SCAN-L in VASP"], "why": "Our set-up doesn't run it."}, {"methods": ["AFQMC on cohesion, on r²SCAN in our DFT code"], "why": "Our set-up doesn't run it: AFQMC isn't set up for Tm, for want of an atomic dataset with which its Hartree–Fock and RPA parts are known to be sound."}, {"methods": ["diffusion Monte Carlo on cohesion, on r²SCAN in our DFT code"], "why": "Our set-up doesn't run it: This tool has no energy for a free atom of Tm."}]}